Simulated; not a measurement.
{"formula": "Pd2Ga", "space_group": "Pnma", "property": "formation and cohesive energy", "units": {"formation energy": "eV per atom", "cohesive energy": "eV per atom"}, "notes": ["A measured enthalpy of formation is usually for about 298 K, and from the elements in their standard states. It includes zero-point motion and the heat that the compound and its elements take up from 0 K, which a calculated formation energy leaves out.", "The measured volume is a single paper's, mostly at room temperature, and other papers' can differ from it by 1 or 2%.", "The starting structure is a measured one from the Crystallography Open Database, with 12 atoms in the primitive cell.", "A method without structure_from relaxed the crystal itself. Its time sums all of its runs on this crystal, with any search of magnetic orders. A method with structure_from starts from that ground state, whose runs its time leaves out, and so does one with relaxed_again_from, which then relaxes the crystal by its own method. Runs on elements and free atoms, which many crystals share, are mostly left out too. Machines differ, so like runs' times can differ severalfold. K-points are counted before symmetry."], "measured": [{"quantity": "enthalpy of formation", "value": -0.667, "conditions": "give or take 0.021, by high-temperature direct synthesis calorimetry, taken here to be of the form with space group Pnma", "source": "Meschel and Kleppa, Thermochimica Acta, 1997"}, {"quantity": "cohesive energy", "value": 4.22, "conditions": "as an enthalpy, which we made from the first enthalpy of formation above and the elements' measured enthalpies of atomisation at 298 K", "source": "for the elements, Li, A Compendium of Geochemistry, 2000, Table I-2, mostly from the NBS tables of 1982; McBride et al., NASA Glenn Coefficients for Calculating Thermodynamic Properties of Individual Species, 2002", "remark": "Vibrations, and the free atoms' spin–orbit coupling, usually put such a value below the cohesive energy that is calculated without them, most of all with light or with heavy elements."}], "calculated": {"learned potentials": [{"method": "MACE-MPA-0 (a learned potential that was trained on PBE), at its own relaxed structure and not DFT's", "program": "UPET 0.3.1; MACE 0.3.16; ASE 3.30", "values": {"formation energy": -0.644}, "minus_measured": {"formation energy": 0.023}, "vCPU_hours": 0.29, "longest_run": "The learned potentials MACE-MPA-0, PET-MAD, PET-OMat and PET-OMATPES, relaxation in each (16 atoms): 36 s on 4 vCPUs (AMD EPYC)", "time_is_shared_with": ["PET-MAD", "PET-OMATPES", "PET-OMat"]}, {"method": "PET-MAD (a learned potential that was trained on r²SCAN), at its own relaxed structure and not DFT's", "program": "UPET 0.3.1; MACE 0.3.16; ASE 3.30", "values": {"formation energy": -0.656}, "minus_measured": {"formation energy": 0.011}, "vCPU_hours": 0.29, "longest_run": "The learned potentials MACE-MPA-0, PET-MAD, PET-OMat and PET-OMATPES, relaxation in each (16 atoms): 36 s on 4 vCPUs (AMD EPYC)", "time_is_shared_with": ["PET-OMATPES", "PET-OMat", "MACE-MPA-0"]}, {"method": "PET-OMat (a learned potential that was trained on PBE), at its own relaxed structure and not DFT's", "program": "UPET 0.3.1; MACE 0.3.16; ASE 3.30", "values": {"formation energy": -0.636}, "minus_measured": {"formation energy": 0.031}, "vCPU_hours": 0.29, "longest_run": "The learned potentials MACE-MPA-0, PET-MAD, PET-OMat and PET-OMATPES, relaxation in each (16 atoms): 36 s on 4 vCPUs (AMD EPYC)", "time_is_shared_with": ["PET-MAD", "PET-OMATPES", "MACE-MPA-0"]}, {"method": "PET-OMATPES (a learned potential that was trained on r²SCAN), at its own relaxed structure and not DFT's", "program": "UPET 0.3.1; MACE 0.3.16; ASE 3.30", "values": {"formation energy": -0.657}, "minus_measured": {"formation energy": 0.01}, "vCPU_hours": 0.29, "longest_run": "The learned potentials MACE-MPA-0, PET-MAD, PET-OMat and PET-OMATPES, relaxation in each (16 atoms): 36 s on 4 vCPUs (AMD EPYC)", "time_is_shared_with": ["PET-MAD", "PET-OMat", "MACE-MPA-0"]}], "the local density approximation": [{"method": "LDA", "program": "our DFT code", "notes": ["Its PAW files were made for PBE, and in tests two programs' LDA formation energies typically differed by 0.01 eV per atom, and by 0.02 in oxides."], "values": {"formation energy": -0.672}, "minus_measured": {"formation energy": -0.005}, "volume_above_measured_percent": -3.6, "vCPU_hours": 0.15, "longest_run": "Our DFT code, LDA single point (12 atoms, 540 k-points): 14 s on 4 vCPUs (AMD EPYC)"}], "GGAs": [{"method": "AM05", "program": "VASP 6.6.1", "values": {"formation energy": -0.679}, "minus_measured": {"formation energy": -0.012}, "volume_above_measured_percent": -1.2}, {"method": "BLYP", "program": "our DFT code", "notes": ["Its formation energy is from fcc Pd (space group Fm-3m, ferromagnetic in BLYP, unlike the real metal) and α-Ga (space group Cmce)."], "values": {"formation energy": -0.536}, "minus_measured": {"formation energy": 0.131}, "volume_above_measured_percent": 11.9, "vCPU_hours": 0.18, "longest_run": "Our DFT code, BLYP relaxation (12 atoms, 210 k-points, 6 steps): 16 s on 16 vCPUs (Intel Xeon)"}, {"method": "PBE", "program": "VASP 6.6.1", "notes": ["Its formation energy is from fcc Pd (space group Fm-3m, ferromagnetic in PBE, unlike the real metal) and α-Ga (space group Cmce)."], "values": {"formation energy": -0.627}, "minus_measured": {"formation energy": 0.04}, "volume_above_measured_percent": 4.2}, {"method": "PBE", "program": "our DFT code", "values": {"formation energy": -0.63}, "minus_measured": {"formation energy": 0.037}, "volume_above_measured_percent": 4.2, "vCPU_hours": 0.22, "longest_run": "Our DFT code, PBE single point (12 atoms, 490 k-points): 23 s on 4 vCPUs (AMD EPYC)"}, {"method": "PBEsol", "program": "our DFT code", "values": {"formation energy": -0.666}, "minus_measured": {"formation energy": 0.001}, "volume_above_measured_percent": -0.8, "vCPU_hours": 0.22, "longest_run": "Our DFT code, PBEsol single point (12 atoms, 540 k-points): 22 s on 4 vCPUs (Intel Xeon)"}, {"method": "PBEsol", "program": "VASP 6.6.1", "values": {"formation energy": -0.666}, "minus_measured": {"formation energy": 0.001}, "volume_above_measured_percent": -0.7, "notes_on_the_results": {"notes": ["Its formation energy is from fcc Pd (space group Fm-3m, ferromagnetic in PBEsol, unlike the real metal) and α-Ga (space group Cmce)."]}}, {"method": "revPBE", "program": "our DFT code", "values": {"formation energy": -0.619}, "minus_measured": {"formation energy": 0.048}, "volume_above_measured_percent": 6.2, "vCPU_hours": 0.23, "longest_run": "Our DFT code, revPBE relaxation (12 atoms, 490 k-points, 5 steps): 17 s on 16 vCPUs (Intel Xeon)", "notes_on_the_results": {"notes": ["Its formation energy is from fcc Pd (space group Fm-3m, ferromagnetic in revPBE, unlike the real metal) and α-Ga (space group Cmce)."]}}, {"method": "RPBE", "program": "our DFT code", "notes": ["Its formation energy is from fcc Pd (space group Fm-3m, ferromagnetic in RPBE, unlike the real metal) and α-Ga (space group Cmce)."], "values": {"formation energy": -0.614}, "minus_measured": {"formation energy": 0.053}, "volume_above_measured_percent": 7.1, "vCPU_hours": 0.17, "longest_run": "Our DFT code, RPBE single point (12 atoms, 490 k-points): 14 s on 4 vCPUs (AMD EPYC)"}], "GGAs with dispersion forces": [{"method": "BEEF-vdW", "program": "VASP 6.6.1", "values": {"formation energy": -0.604}, "minus_measured": {"formation energy": 0.063}, "volume_above_measured_percent": 7.0, "notes_on_the_results": {"notes": ["Its formation energy is from fcc Pd (space group Fm-3m, ferromagnetic in BEEF-vdW, unlike the real metal) and α-Ga (space group Cmce)."]}}, {"method": "optB86b-vdW", "program": "VASP 6.6.1", "values": {"formation energy": -0.631}, "minus_measured": {"formation energy": 0.036}, "volume_above_measured_percent": 1.7, "notes_on_the_results": {"notes": ["Its formation energy is from fcc Pd (space group Fm-3m, ferromagnetic in optB86b-vdW, unlike the real metal) and α-Ga (space group Cmce)."]}}, {"method": "optB88-vdW", "program": "VASP 6.6.1", "values": {"formation energy": -0.597}, "minus_measured": {"formation energy": 0.07}, "volume_above_measured_percent": 4.4, "notes_on_the_results": {"notes": ["Its formation energy is from fcc Pd (space group Fm-3m, ferromagnetic in optB88-vdW, unlike the real metal) and α-Ga (space group Cmce)."]}}, {"method": "PBE+D3", "program": "our DFT code", "values": {"formation energy": -0.662}, "minus_measured": {"formation energy": 0.005}, "volume_above_measured_percent": 0.1, "vCPU_hours": 0.16, "longest_run": "Our DFT code, PBE+D3 single point (12 atoms, 504 k-points): 15 s on 4 vCPUs (AMD EPYC)"}, {"method": "rev-vdW-DF2", "program": "VASP 6.6.1", "values": {"formation energy": -0.623}, "minus_measured": {"formation energy": 0.044}, "volume_above_measured_percent": 2.2, "notes_on_the_results": {"notes": ["Its formation energy is from fcc Pd (space group Fm-3m, ferromagnetic in rev-vdW-DF2, unlike the real metal) and α-Ga (space group Cmce)."]}}, {"method": "revPBE+D3", "program": "our DFT code", "values": {"formation energy": -0.682}, "minus_measured": {"formation energy": -0.015}, "volume_above_measured_percent": -1.8, "vCPU_hours": 0.28, "longest_run": "Our DFT code, revPBE+D3 relaxation (12 atoms, 540 k-points, 5 steps): 35 s on 16 vCPUs (AMD EPYC)"}, {"method": "rVV10", "program": "VASP 6.6.1", "values": {"formation energy": -0.575}, "minus_measured": {"formation energy": 0.092}, "volume_above_measured_percent": 7.0, "notes_on_the_results": {"notes": ["Its formation energy is from fcc Pd (space group Fm-3m, ferromagnetic in rVV10, unlike the real metal) and α-Ga (space group Cmce)."]}}, {"method": "vdW-DF-cx", "program": "VASP 6.6.1", "values": {"formation energy": -0.649}, "minus_measured": {"formation energy": 0.018}, "volume_above_measured_percent": 0.0}, {"method": "vdW-DF2", "program": "VASP 6.6.1", "values": {"formation energy": -0.473}, "minus_measured": {"formation energy": 0.194}, "volume_above_measured_percent": 16.9, "notes_on_the_results": {"notes": ["Its formation energy is from fcc Pd (space group Fm-3m, ferromagnetic in vdW-DF2, unlike the real metal) and α-Ga (space group Cmce)."]}}, {"method": "vdW-DF3-opt2", "program": "VASP 6.6.1", "values": {"formation energy": -0.624}, "minus_measured": {"formation energy": 0.043}, "volume_above_measured_percent": 1.8, "notes_on_the_results": {"notes": ["Its formation energy is from fcc Pd (space group Fm-3m, ferromagnetic in vdW-DF3-opt2, unlike the real metal) and α-Ga (space group Cmce)."]}}, {"method": "BEEF-vdW, with its ensemble's spread", "program": "VASP 6.6.1", "relaxed_again_from": "r²SCAN", "uncertainty_of_the_calculation": {"formation energy": 0.09}, "values": {"formation energy": -0.604}, "minus_measured": {"formation energy": 0.063}}], "meta-GGAs": [{"method": "LAK", "program": "VASP 6.6.1", "notes": ["Its formation energy is from fcc Pd (space group Fm-3m, ferromagnetic in LAK, unlike the real metal) and α-Ga (space group Cmce)."], "values": {"formation energy": -0.563}, "minus_measured": {"formation energy": 0.104}, "volume_above_measured_percent": 8.6}, {"method": "MS2", "program": "VASP 6.6.1", "values": {"formation energy": -0.67}, "minus_measured": {"formation energy": -0.003}, "volume_above_measured_percent": -0.7, "notes_on_the_results": {"notes": ["Its formation energy is from fcc Pd (space group Fm-3m, ferromagnetic in MS2, unlike the real metal) and α-Ga (space group Cmce)."]}}, {"method": "OFR2", "program": "VASP 6.6.1", "notes": ["In our tests this functional took one or more elements, which it isn't run on, to energies that seem too low by over 0.1 eV per atom. A compound could do the same."], "values": {"formation energy": -0.63}, "minus_measured": {"formation energy": 0.037}, "volume_above_measured_percent": -0.3, "notes_on_the_results": {"notes": ["Its formation energy is from fcc Pd (space group Fm-3m, ferromagnetic in OFR2, unlike the real metal) and α-Ga (space group Cmce)."]}}, {"method": "revTPSS", "program": "VASP 6.6.1", "notes": ["In our tests this functional took one or more elements, which it isn't run on, to energies that seem too low by over 0.1 eV per atom. A compound could do the same."], "values": {"formation energy": -0.696}, "minus_measured": {"formation energy": -0.029}, "volume_above_measured_percent": -1.0, "notes_on_the_results": {"notes": ["Its formation energy is from fcc Pd (space group Fm-3m, ferromagnetic in revTPSS, unlike the real metal) and α-Ga (space group Cmce)."]}}, {"method": "r²SCAN", "program": "our DFT code", "values": {"formation energy": -0.645, "cohesive energy": 4.32}, "minus_measured": {"formation energy": 0.022, "cohesive energy": 0.1}, "volume_above_measured_percent": 1.2, "vCPU_hours": 0.31, "longest_run": "Our DFT code, r²SCAN relaxation (12 atoms, 490 k-points, 5 steps): 22 s on 16 vCPUs (Intel Xeon)", "notes_on_the_results": {"notes": ["Its formation energy is from fcc Pd (space group Fm-3m, ferromagnetic in r²SCAN, unlike the real metal; the moments lower it by about 10 meV per atom) and α-Ga (space group Cmce)."]}}, {"method": "r²SCAN", "program": "VASP 6.6.1", "values": {"formation energy": -0.642, "cohesive energy": 4.32}, "minus_measured": {"formation energy": 0.025, "cohesive energy": 0.1}, "volume_above_measured_percent": 1.5, "notes_on_the_results": {"notes": ["Its formation energy is from fcc Pd (space group Fm-3m, ferromagnetic in r²SCAN, unlike the real metal; the moments lower it by about 10 meV per atom) and α-Ga (space group Cmce)."]}}, {"method": "r²SCAN", "program": "ABINIT 10.8.3", "values": {"formation energy": -0.637}, "minus_measured": {"formation energy": 0.03}, "volume_above_measured_percent": 1.9, "notes_on_the_results": {"notes": ["Its formation energy is from fcc Pd (space group Fm-3m, ferromagnetic in r²SCAN, unlike the real metal; the moments lower it by about 10 meV per atom) and α-Ga (space group Cmce)."]}}, {"method": "r²SCAN+D3", "program": "our DFT code", "values": {"formation energy": -0.662}, "minus_measured": {"formation energy": 0.005}, "volume_above_measured_percent": -0.7, "vCPU_hours": 0.23, "longest_run": "Our DFT code, r²SCAN+D3 single point (12 atoms, 480 k-points): 28 s on 4 vCPUs (AMD EPYC)", "notes_on_the_results": {"notes": ["Its formation energy is from fcc Pd (space group Fm-3m, ferromagnetic in r²SCAN+D3, unlike the real metal; the moments lower it by about 10 meV per atom) and α-Ga (space group Cmce)."]}}, {"method": "r²SCAN+D4", "program": "our DFT code", "values": {"formation energy": -0.66}, "minus_measured": {"formation energy": 0.007}, "volume_above_measured_percent": 0.1, "vCPU_hours": 0.19, "longest_run": "Our DFT code, r²SCAN+D4 single point (12 atoms, 480 k-points): 18 s on 4 vCPUs (AMD EPYC)", "notes_on_the_results": {"notes": ["Its formation energy is from fcc Pd (space group Fm-3m, ferromagnetic in r²SCAN+D4, unlike the real metal; the moments lower it by about 10 meV per atom) and α-Ga (space group Cmce)."]}}, {"method": "r²SCAN+rVV10", "program": "our DFT code", "values": {"formation energy": -0.656, "cohesive energy": 4.63}, "minus_measured": {"formation energy": 0.011, "cohesive energy": 0.41}, "volume_above_measured_percent": -0.2, "vCPU_hours": 0.25, "longest_run": "Our DFT code, r²SCAN+rVV10 relaxation (12 atoms, 480 k-points, 5 steps): 15 s on 16 vCPUs (AMD EPYC)", "notes_on_the_results": {"notes": ["Its formation energy is from fcc Pd (space group Fm-3m, ferromagnetic in r²SCAN+rVV10, unlike the real metal; the moments lower it by about 10 meV per atom) and α-Ga (space group Cmce)."]}}, {"method": "r²SCAN-L", "program": "VASP 6.6.1", "notes": ["In our tests this functional took one or more elements, which it isn't run on, to energies that seem too low by over 0.1 eV per atom. A compound could do the same."], "values": {"formation energy": -0.597}, "minus_measured": {"formation energy": 0.07}, "volume_above_measured_percent": 3.7, "notes_on_the_results": {"notes": ["Its formation energy is from fcc Pd (space group Fm-3m, ferromagnetic in r²SCAN-L, unlike the real metal) and α-Ga (space group Cmce)."]}}, {"method": "SCAN", "program": "VASP 6.6.1", "notes": ["Its formation energy is from fcc Pd (space group Fm-3m, ferromagnetic in SCAN, unlike the real metal) and α-Ga (space group Cmce)."], "values": {"formation energy": -0.64}, "minus_measured": {"formation energy": 0.027}, "volume_above_measured_percent": 0.0}], "hybrid functionals": [{"method": "B3LYP", "program": "our DFT code", "values": {"formation energy": -0.703}, "minus_measured": {"formation energy": -0.036}, "volume_above_measured_percent": 8.0, "vCPU_hours": 5.5, "longest_run": "Our DFT code, B3LYP relaxation (12 atoms, 90 k-points, 7 steps): 12 min on 16 vCPUs (AMD EPYC)", "notes_on_the_results": {"notes": ["Its formation energy is from fcc Pd (space group Fm-3m, ferromagnetic in the lowest state that our search found in B3LYP, unlike the real metal) and α-Ga (space group Cmce)."]}}, {"method": "HSE06", "program": "our DFT code", "values": {"formation energy": -0.79}, "minus_measured": {"formation energy": -0.123}, "volume_above_measured_percent": 1.5, "vCPU_hours": 3.4, "longest_run": "Our DFT code, HSE06 relaxation (12 atoms, 90 k-points, 5 steps): 4.6 min on 16 vCPUs (Intel Xeon)", "notes_on_the_results": {"notes": ["Its formation energy is from fcc Pd (space group Fm-3m, ferromagnetic in the lowest state that our search found in HSE06, unlike the real metal; the moments lower it by about 50 meV per atom) and α-Ga (space group Cmce)."]}}, {"method": "HSE06+D3", "program": "our DFT code", "values": {"formation energy": -0.838}, "minus_measured": {"formation energy": -0.171}, "volume_above_measured_percent": -3.5, "vCPU_hours": 5.3, "longest_run": "Our DFT code, HSE06+D3 single point (12 atoms, 90 k-points, spin-polarised): 7.3 min on 16 vCPUs (AMD EPYC)", "notes_on_the_results": {"notes": ["Its formation energy is from fcc Pd (space group Fm-3m, ferromagnetic in the lowest state that our search found in HSE06+D3, unlike the real metal; the moments lower it by about 50 meV per atom) and α-Ga (space group Cmce)."]}}, {"method": "HSEsol", "program": "our DFT code", "values": {"formation energy": -0.813}, "minus_measured": {"formation energy": -0.146}, "volume_above_measured_percent": -1.7, "vCPU_hours": 3.9, "longest_run": "Our DFT code, HSEsol relaxation (12 atoms, 90 k-points, 5 steps): 5.7 min on 16 vCPUs (AMD EPYC)", "notes_on_the_results": {"notes": ["Its formation energy is from fcc Pd (space group Fm-3m, ferromagnetic in the lowest state that our search found in HSEsol, unlike the real metal) and α-Ga (space group Cmce)."]}}, {"method": "PBE0", "program": "our DFT code", "values": {"formation energy": -0.815}, "minus_measured": {"formation energy": -0.148}, "volume_above_measured_percent": 1.6, "vCPU_hours": 5.2, "longest_run": "Our DFT code, PBE0 relaxation (12 atoms, 90 k-points, 5 steps): 6.5 min on 16 vCPUs (Intel Xeon)", "notes_on_the_results": {"notes": ["Its formation energy is from fcc Pd (space group Fm-3m, ferromagnetic in the lowest state that our search found in PBE0, unlike the real metal) and α-Ga (space group Cmce)."]}}, {"method": "r²SCAN0", "program": "our DFT code", "values": {"formation energy": -0.808}, "minus_measured": {"formation energy": -0.141}, "volume_above_measured_percent": 0.0, "vCPU_hours": 4.2, "longest_run": "Our DFT code, r²SCAN0 relaxation (12 atoms, 90 k-points, 6 steps): 5.3 min on 16 vCPUs (AMD EPYC)", "notes_on_the_results": {"notes": ["Its formation energy is from fcc Pd (space group Fm-3m, ferromagnetic in the lowest state that our search found in r²SCAN0, unlike the real metal) and α-Ga (space group Cmce)."]}}, {"method": "r²SCANh", "program": "our DFT code", "values": {"formation energy": -0.712}, "minus_measured": {"formation energy": -0.045}, "volume_above_measured_percent": 0.7, "vCPU_hours": 3.1, "longest_run": "Our DFT code, r²SCANh relaxation (12 atoms, 90 k-points, 5 steps): 5.2 min on 16 vCPUs (AMD EPYC)", "notes_on_the_results": {"notes": ["Its formation energy is from fcc Pd (space group Fm-3m, ferromagnetic in the lowest state that our search found in r²SCANh, unlike the real metal) and α-Ga (space group Cmce)."]}}], "the RPA": [{"method": "RPA", "program": "VASP 6.6.1", "structure_from": "r²SCAN", "uncertainty_of_the_calculation": {"formation energy": 0.03, "cohesive energy": 0.09}, "notes": ["The RPA's orbitals, r²SCAN's and not PBEsol's, were chosen here partly because they matched measured energies and volumes slightly better, in tests that may have included this crystal."], "values": {"formation energy": -0.69, "cohesive energy": 3.98}, "minus_measured": {"formation energy": -0.02, "cohesive energy": -0.24}}]}, "without_a_value": [{"methods": ["HSE06 in VASP"], "why": "It gave no result. The cell is over our size limit for HSE06 in VASP, which counts its volume, electrons and k-points."}, {"methods": ["AFQMC on cohesion, on r²SCAN in our DFT code"], "why": "Our set-up doesn't run it: This set-up of AFQMC has no energy for a free atom of Pd."}, {"methods": ["diffusion Monte Carlo on cohesion, on r²SCAN in our DFT code"], "why": "Our set-up doesn't run it: As it's set up here, diffusion Monte Carlo takes only an insulator without moments, and this crystal isn't one."}]}